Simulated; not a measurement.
{"formula": "SrSiO3", "space_group": "C2/c", "property": "cell", "units": {"volume": "Å³ per atom", "a": "Å", "b": "Å", "c": "Å", "β": "degrees"}, "notes": ["The measured volume is a single paper's, mostly at room temperature, and other papers' can differ from it by 1 or 2%.", "A calculated cell leaves out zero-point and thermal expansion, unless its method names them.", "The starting structure is a measured one from the Crystallography Open Database, with 30 atoms in the primitive cell.", "The measured cell has been carried to the calculated one's setting, which needn't be its paper's.", "A method without structure_from relaxed the crystal itself. Its time sums all of its runs on this crystal, with any search of magnetic orders. A method with structure_from starts from that ground state, whose runs its time leaves out, and so does one with relaxed_again_from, which then relaxes the crystal by its own method. Runs on elements and free atoms, which many crystals share, are mostly left out too. Machines differ, so like runs' times can differ severalfold. K-points are counted before symmetry."], "measured": [{"quantity": "volume", "value": 14.87, "conditions": "at 293 K", "source": "Nishi, Acta Crystallographica C, 1997; COD 2006166"}, {"quantity": "a", "value": 12.333, "conditions": "at 293 K", "source": "Nishi, Acta Crystallographica C, 1997; COD 2006166"}, {"quantity": "b", "value": 7.146, "conditions": "at 293 K", "source": "Nishi, Acta Crystallographica C, 1997; COD 2006166"}, {"quantity": "c", "value": 10.885, "conditions": "at 293 K", "source": "Nishi, Acta Crystallographica C, 1997; COD 2006166"}, {"quantity": "β", "value": 111.57, "conditions": "at 293 K", "source": "Nishi, Acta Crystallographica C, 1997; COD 2006166"}], "calculated": {"learned potentials": [{"method": "MACE-MPA-0 (a learned potential that was trained on PBE), at its own relaxed structure and not DFT's", "program": "UPET 0.3.1; MACE 0.3.16; ASE 3.30", "calculation": "a look by learned potentials", "values": {"volume": 15.47}, "minus_measured": {"volume": 0.6}, "vCPU_hours": 0.95, "longest_run": "The learned potentials MACE-MPA-0, PET-MAD, PET-OMat and PET-OMATPES, relaxation in each (84 atoms): 2.1 min on 4 vCPUs (Intel Xeon)", "time_is_shared_with": ["PET-MAD", "PET-OMATPES", "PET-OMat"]}, {"method": "PET-MAD (a learned potential that was trained on r²SCAN), at its own relaxed structure and not DFT's", "program": "UPET 0.3.1; MACE 0.3.16; ASE 3.30", "calculation": "a look by learned potentials", "values": {"volume": 14.96}, "minus_measured": {"volume": 0.09}, "vCPU_hours": 0.95, "longest_run": "The learned potentials MACE-MPA-0, PET-MAD, PET-OMat and PET-OMATPES, relaxation in each (84 atoms): 2.1 min on 4 vCPUs (Intel Xeon)", "time_is_shared_with": ["PET-OMATPES", "PET-OMat", "MACE-MPA-0"]}, {"method": "PET-OMat (a learned potential that was trained on PBE), at its own relaxed structure and not DFT's", "program": "UPET 0.3.1; MACE 0.3.16; ASE 3.30", "calculation": "a look by learned potentials", "values": {"volume": 15.38}, "minus_measured": {"volume": 0.51}, "vCPU_hours": 0.95, "longest_run": "The learned potentials MACE-MPA-0, PET-MAD, PET-OMat and PET-OMATPES, relaxation in each (84 atoms): 2.1 min on 4 vCPUs (Intel Xeon)", "time_is_shared_with": ["PET-MAD", "PET-OMATPES", "MACE-MPA-0"]}, {"method": "PET-OMATPES (a learned potential that was trained on r²SCAN), at its own relaxed structure and not DFT's", "program": "UPET 0.3.1; MACE 0.3.16; ASE 3.30", "calculation": "a look by learned potentials", "values": {"volume": 14.92}, "minus_measured": {"volume": 0.05}, "vCPU_hours": 0.95, "longest_run": "The learned potentials MACE-MPA-0, PET-MAD, PET-OMat and PET-OMATPES, relaxation in each (84 atoms): 2.1 min on 4 vCPUs (Intel Xeon)", "time_is_shared_with": ["PET-MAD", "PET-OMat", "MACE-MPA-0"]}], "the local density approximation": [{"method": "LDA", "program": "our DFT code", "values": {"volume": 14.2, "a": 12.141, "b": 7.029, "c": 10.741, "β": 111.6}, "minus_measured": {"volume": -0.67, "a": -0.192, "b": -0.117, "c": -0.144, "β": 0.03}, "volume_above_measured_percent": -4.5, "vCPU_hours": 0.14, "longest_run": "Our DFT code, LDA single point (30 atoms, 24 k-points, spin-polarised): 18 s on 4 vCPUs (AMD EPYC)"}], "GGAs": [{"method": "AM05", "program": "VASP 6.6.1", "values": {"volume": 14.96, "a": 12.374, "b": 7.168, "c": 10.891, "β": 111.69}, "minus_measured": {"volume": 0.09, "a": 0.041, "b": 0.022, "c": 0.006, "β": 0.12}, "volume_above_measured_percent": 0.6}, {"method": "BLYP", "program": "our DFT code", "values": {"volume": 15.75, "a": 12.587, "b": 7.295, "c": 11.07, "β": 111.64}, "minus_measured": {"volume": 0.88, "a": 0.254, "b": 0.149, "c": 0.185, "β": 0.07}, "volume_above_measured_percent": 5.9, "vCPU_hours": 0.18, "longest_run": "Our DFT code, BLYP single point (30 atoms, 24 k-points, spin-polarised): 19 s on 4 vCPUs (AMD EPYC)"}, {"method": "PBE", "program": "VASP 6.6.1", "values": {"volume": 15.35, "a": 12.483, "b": 7.232, "c": 10.981, "β": 111.68}, "minus_measured": {"volume": 0.48, "a": 0.15, "b": 0.086, "c": 0.096, "β": 0.11}, "volume_above_measured_percent": 3.3}, {"method": "PBE", "program": "our DFT code", "values": {"volume": 15.34, "a": 12.479, "b": 7.23, "c": 10.979, "β": 111.68}, "minus_measured": {"volume": 0.47, "a": 0.146, "b": 0.084, "c": 0.094, "β": 0.11}, "volume_above_measured_percent": 3.2, "vCPU_hours": 0.17, "longest_run": "Our DFT code, PBE single point (30 atoms, 24 k-points, spin-polarised): 20 s on 4 vCPUs (AMD EPYC)"}, {"method": "PBEsol", "program": "our DFT code", "values": {"volume": 14.75, "a": 12.312, "b": 7.13, "c": 10.85, "β": 111.67}, "minus_measured": {"volume": -0.12, "a": -0.021, "b": -0.016, "c": -0.035, "β": 0.1}, "volume_above_measured_percent": -0.8, "vCPU_hours": 0.18, "longest_run": "Our DFT code, PBEsol single point (30 atoms, 24 k-points, spin-polarised): 17 s on 4 vCPUs (AMD EPYC)"}, {"method": "PBEsol", "program": "VASP 6.6.1", "values": {"volume": 14.78, "a": 12.317, "b": 7.133, "c": 10.862, "β": 111.66}, "minus_measured": {"volume": -0.09, "a": -0.016, "b": -0.013, "c": -0.023, "β": 0.09}, "volume_above_measured_percent": -0.6}, {"method": "revPBE", "program": "our DFT code", "values": {"volume": 15.8, "a": 12.618, "b": 7.312, "c": 11.065, "β": 111.74}, "minus_measured": {"volume": 0.93, "a": 0.285, "b": 0.166, "c": 0.18, "β": 0.17}, "volume_above_measured_percent": 6.3, "vCPU_hours": 0.19, "longest_run": "Our DFT code, revPBE single point with band energies (30 atoms, 24 k-points, bands at 16 k-points): 20 s on 4 vCPUs (AMD EPYC)"}, {"method": "RPBE", "program": "our DFT code", "values": {"volume": 15.95, "a": 12.66, "b": 7.336, "c": 11.096, "β": 111.75}, "minus_measured": {"volume": 1.08, "a": 0.327, "b": 0.19, "c": 0.211, "β": 0.18}, "volume_above_measured_percent": 7.3, "vCPU_hours": 0.17, "longest_run": "Our DFT code, RPBE single point (30 atoms, 24 k-points, spin-polarised): 20 s on 4 vCPUs (AMD EPYC)"}], "GGAs with dispersion forces": [{"method": "BEEF-vdW", "program": "VASP 6.6.1", "values": {"volume": 15.51, "a": 12.511, "b": 7.25, "c": 11.037, "β": 111.59}, "minus_measured": {"volume": 0.64, "a": 0.178, "b": 0.104, "c": 0.152, "β": 0.02}, "volume_above_measured_percent": 4.3}, {"method": "optB86b-vdW", "program": "VASP 6.6.1", "values": {"volume": 14.93, "a": 12.333, "b": 7.144, "c": 10.933, "β": 111.52}, "minus_measured": {"volume": 0.06, "a": 0.0, "b": -0.002, "c": 0.048, "β": -0.05}, "volume_above_measured_percent": 0.4}, {"method": "optB88-vdW", "program": "VASP 6.6.1", "values": {"volume": 15.0, "a": 12.347, "b": 7.154, "c": 10.952, "β": 111.49}, "minus_measured": {"volume": 0.13, "a": 0.014, "b": 0.008, "c": 0.067, "β": -0.08}, "volume_above_measured_percent": 0.9}, {"method": "PBE+D3", "program": "our DFT code", "values": {"volume": 14.94, "a": 12.34, "b": 7.149, "c": 10.925, "β": 111.54}, "minus_measured": {"volume": 0.07, "a": 0.007, "b": 0.003, "c": 0.04, "β": -0.03}, "volume_above_measured_percent": 0.5, "vCPU_hours": 0.18, "longest_run": "Our DFT code, PBE+D3 single point (30 atoms, 24 k-points, spin-polarised): 20 s on 4 vCPUs (AMD EPYC)"}, {"method": "rev-vdW-DF2", "program": "VASP 6.6.1", "values": {"volume": 14.97, "a": 12.345, "b": 7.151, "c": 10.935, "β": 111.53}, "minus_measured": {"volume": 0.1, "a": 0.012, "b": 0.005, "c": 0.05, "β": -0.04}, "volume_above_measured_percent": 0.7}, {"method": "revPBE+D3", "program": "our DFT code", "values": {"volume": 15.01, "a": 12.343, "b": 7.152, "c": 10.962, "β": 111.44}, "minus_measured": {"volume": 0.14, "a": 0.01, "b": 0.006, "c": 0.077, "β": -0.13}, "volume_above_measured_percent": 1.0, "vCPU_hours": 0.19, "longest_run": "Our DFT code, revPBE+D3 single point (30 atoms, 24 k-points, spin-polarised): 20 s on 4 vCPUs (AMD EPYC)"}, {"method": "rVV10", "program": "VASP 6.6.1", "values": {"volume": 15.17, "a": 12.393, "b": 7.18, "c": 10.994, "β": 111.49}, "minus_measured": {"volume": 0.3, "a": 0.06, "b": 0.034, "c": 0.109, "β": -0.08}, "volume_above_measured_percent": 2.0}, {"method": "vdW-DF-cx", "program": "VASP 6.6.1", "values": {"volume": 14.86, "a": 12.319, "b": 7.136, "c": 10.907, "β": 111.55}, "minus_measured": {"volume": -0.01, "a": -0.014, "b": -0.01, "c": 0.022, "β": -0.02}, "volume_above_measured_percent": 0.0}, {"method": "vdW-DF2", "program": "VASP 6.6.1", "values": {"volume": 15.72, "a": 12.552, "b": 7.272, "c": 11.107, "β": 111.48}, "minus_measured": {"volume": 0.85, "a": 0.219, "b": 0.126, "c": 0.222, "β": -0.09}, "volume_above_measured_percent": 5.7}, {"method": "vdW-DF3-opt2", "program": "VASP 6.6.1", "values": {"volume": 14.87, "a": 12.316, "b": 7.134, "c": 10.916, "β": 111.52}, "minus_measured": {"volume": 0.0, "a": -0.017, "b": -0.012, "c": 0.031, "β": -0.05}, "volume_above_measured_percent": 0.0}], "meta-GGAs": [{"method": "LAK", "program": "VASP 6.6.1", "values": {"volume": 15.06, "a": 12.378, "b": 7.173, "c": 10.943, "β": 111.55}, "minus_measured": {"volume": 0.19, "a": 0.045, "b": 0.027, "c": 0.058, "β": -0.02}, "volume_above_measured_percent": 1.3}, {"method": "MS2", "program": "VASP 6.6.1", "values": {"volume": 14.89, "a": 12.347, "b": 7.151, "c": 10.883, "β": 111.67}, "minus_measured": {"volume": 0.02, "a": 0.014, "b": 0.005, "c": -0.002, "β": 0.1}, "volume_above_measured_percent": 0.1}, {"method": "revTPSS", "program": "VASP 6.6.1", "values": {"volume": 15.09, "a": 12.42, "b": 7.193, "c": 10.912, "β": 111.74}, "minus_measured": {"volume": 0.22, "a": 0.087, "b": 0.047, "c": 0.027, "β": 0.17}, "volume_above_measured_percent": 1.5}, {"method": "r²SCAN", "program": "our DFT code", "values": {"volume": 14.9, "a": 12.346, "b": 7.152, "c": 10.892, "β": 111.61}, "minus_measured": {"volume": 0.03, "a": 0.013, "b": 0.006, "c": 0.007, "β": 0.04}, "volume_above_measured_percent": 0.2, "vCPU_hours": 0.14, "longest_run": "Our DFT code, r²SCAN single point with band energies (30 atoms, 24 k-points, bands at 52 k-points): 36 s on 4 vCPUs (Intel Xeon 6975P-C)"}, {"method": "r²SCAN", "program": "VASP 6.6.1", "values": {"volume": 14.9, "a": 12.346, "b": 7.152, "c": 10.892, "β": 111.61}, "minus_measured": {"volume": 0.03, "a": 0.013, "b": 0.006, "c": 0.007, "β": 0.04}, "volume_above_measured_percent": 0.2}, {"method": "r²SCAN", "program": "ABINIT 10.8.3", "values": {"volume": 14.85, "a": 12.327, "b": 7.142, "c": 10.883, "β": 111.6}, "minus_measured": {"volume": -0.02, "a": -0.006, "b": -0.004, "c": -0.002, "β": 0.03}, "volume_above_measured_percent": -0.1}, {"method": "r²SCAN+D3", "program": "our DFT code", "values": {"volume": 14.73, "a": 12.282, "b": 7.115, "c": 10.87, "β": 111.55}, "minus_measured": {"volume": -0.14, "a": -0.051, "b": -0.031, "c": -0.015, "β": -0.02}, "volume_above_measured_percent": -1.0, "vCPU_hours": 0.22, "longest_run": "Our DFT code, r²SCAN+D3 single point with band energies (30 atoms, 24 k-points, bands at 52 k-points): 15 s on 16 vCPUs (AMD EPYC)"}, {"method": "r²SCAN+D4", "program": "our DFT code", "values": {"volume": 14.77, "a": 12.301, "b": 7.126, "c": 10.874, "β": 111.57}, "minus_measured": {"volume": -0.1, "a": -0.032, "b": -0.02, "c": -0.011, "β": 0.0}, "volume_above_measured_percent": -0.6, "vCPU_hours": 0.21, "longest_run": "Our DFT code, r²SCAN+D4 single point with band energies (30 atoms, 24 k-points, bands at 52 k-points): 14 s on 16 vCPUs (Intel Xeon)"}, {"method": "r²SCAN+rVV10", "program": "our DFT code", "values": {"volume": 14.72, "a": 12.28, "b": 7.114, "c": 10.868, "β": 111.55}, "minus_measured": {"volume": -0.15, "a": -0.053, "b": -0.032, "c": -0.017, "β": -0.02}, "volume_above_measured_percent": -1.0, "vCPU_hours": 0.24, "longest_run": "Our DFT code, r²SCAN+rVV10 single point (30 atoms, 96 k-points): 41 s on 4 vCPUs (AMD EPYC)"}, {"method": "SCAN", "program": "VASP 6.6.1", "values": {"volume": 14.73, "a": 12.289, "b": 7.123, "c": 10.856, "β": 111.57}, "minus_measured": {"volume": -0.14, "a": -0.044, "b": -0.023, "c": -0.029, "β": 0.0}, "volume_above_measured_percent": -0.9}], "hybrid functionals": [{"method": "B3LYP", "program": "our DFT code", "values": {"volume": 15.31, "a": 12.461, "b": 7.223, "c": 10.976, "β": 111.59}, "minus_measured": {"volume": 0.44, "a": 0.128, "b": 0.077, "c": 0.091, "β": 0.02}, "volume_above_measured_percent": 3.0, "vCPU_hours": 0.7, "longest_run": "Our DFT code, B3LYP relaxation (30 atoms, 15 k-points, 5 steps): 44 s on 16 vCPUs (AMD EPYC)"}, {"method": "HSE06", "program": "our DFT code", "values": {"volume": 14.97, "a": 12.371, "b": 7.168, "c": 10.898, "β": 111.63}, "minus_measured": {"volume": 0.1, "a": 0.038, "b": 0.022, "c": 0.013, "β": 0.06}, "volume_above_measured_percent": 0.7, "vCPU_hours": 0.46, "longest_run": "Our DFT code, HSE06 relaxation (30 atoms, 15 k-points, 5 steps): 45 s on 16 vCPUs (Intel Xeon)"}, {"method": "HSE06", "program": "VASP 6.6.1", "values": {"volume": 14.98, "a": 12.379, "b": 7.168, "c": 10.896, "β": 111.66}, "minus_measured": {"volume": 0.11, "a": 0.046, "b": 0.022, "c": 0.011, "β": 0.09}, "volume_above_measured_percent": 0.7}, {"method": "HSE06+D3", "program": "our DFT code", "values": {"volume": 14.5, "a": 12.205, "b": 7.073, "c": 10.83, "β": 111.48}, "minus_measured": {"volume": -0.37, "a": -0.128, "b": -0.073, "c": -0.055, "β": -0.09}, "volume_above_measured_percent": -2.5, "vCPU_hours": 0.55, "longest_run": "Our DFT code, r²SCAN+rVV10 single point (30 atoms, 96 k-points): 41 s on 4 vCPUs (AMD EPYC)"}, {"method": "HSEsol", "program": "our DFT code", "values": {"volume": 14.55, "a": 12.249, "b": 7.096, "c": 10.803, "β": 111.63}, "minus_measured": {"volume": -0.32, "a": -0.084, "b": -0.05, "c": -0.082, "β": 0.06}, "volume_above_measured_percent": -2.2, "vCPU_hours": 2.0, "longest_run": "Our DFT code, HSEsol relaxation (30 atoms, 15 k-points, 5 steps): 5.3 min on 16 vCPUs (AMD EPYC)"}, {"method": "PBE0", "program": "our DFT code", "values": {"volume": 14.95, "a": 12.367, "b": 7.165, "c": 10.893, "β": 111.64}, "minus_measured": {"volume": 0.08, "a": 0.034, "b": 0.019, "c": 0.008, "β": 0.07}, "volume_above_measured_percent": 0.6, "vCPU_hours": 0.49, "H100_GPU_hours": 0.00086, "longest_run": "Our DFT code, PBE0 relaxation (30 atoms, 15 k-points, 5 steps): 42 s on 16 vCPUs (AMD EPYC)"}, {"method": "r²SCAN0", "program": "our DFT code", "values": {"volume": 14.72, "a": 12.293, "b": 7.124, "c": 10.845, "β": 111.6}, "minus_measured": {"volume": -0.15, "a": -0.04, "b": -0.022, "c": -0.04, "β": 0.03}, "volume_above_measured_percent": -1.0, "vCPU_hours": 0.54, "H100_GPU_hours": 0.00092, "longest_run": "Our DFT code, r²SCAN0 relaxation (30 atoms, 15 k-points, 5 steps): 67 s on 16 vCPUs (Intel Xeon 6975P-C)"}, {"method": "r²SCANh", "program": "our DFT code", "values": {"volume": 14.83, "a": 12.324, "b": 7.141, "c": 10.873, "β": 111.6}, "minus_measured": {"volume": -0.04, "a": -0.009, "b": -0.005, "c": -0.012, "β": 0.03}, "volume_above_measured_percent": -0.3, "vCPU_hours": 0.51, "longest_run": "Our DFT code, r²SCANh relaxation (30 atoms, 15 k-points, 5 steps): 47 s on 16 vCPUs (AMD EPYC)"}]}, "without_a_value": [{"methods": ["r²SCAN-L in VASP"], "why": "Our set-up doesn't run it."}, {"methods": ["OFR2 in VASP"], "why": "Our set-up doesn't run it."}]}